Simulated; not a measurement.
{"formula": "FeCr2S4", "space_group": "Fd-3m", "property": "cell", "units": {"volume": "Å³ per atom", "a": "Å"}, "notes": ["The measured volume is a single paper's, mostly at room temperature, and other papers' can differ from it by 1 or 2%.", "A calculated cell leaves out zero-point and thermal expansion, unless its method names them.", "The starting structure is a measured one from the Crystallography Open Database, with 14 atoms in the primitive cell.", "The ground states with a U are in PBE+U (U = 3.5 eV on Fe and 2.8 eV on Cr).", "Each ground state has the lowest of a few collinear magnetic orders, which needn't be the real crystal's.", "A method without structure_from relaxed the crystal itself. Its time sums all of its runs on this crystal, with any search of magnetic orders. A method with structure_from starts from that ground state, whose runs its time leaves out, and so does one with relaxed_again_from, which then relaxes the crystal by its own method. Runs on elements and free atoms, which many crystals share, are mostly left out too. Machines differ, so like runs' times can differ severalfold. K-points are counted before symmetry."], "notes_on_several_methods": [{"methods": ["LDA", "AM05", "BLYP", "PBE", "PBEsol", "revPBE", "RPBE", "BEEF-vdW", "optB86b-vdW", "optB88-vdW", "PBE+D3", "rev-vdW-DF2", "revPBE+D3", "rVV10", "vdW-DF-cx", "vdW-DF2", "vdW-DF3-opt2", "OFR2", "revTPSS", "r²SCAN", "r²SCAN+D3", "r²SCAN+D4", "r²SCAN+rVV10"], "note": "The ground state's runs didn't search the filling of the open d or f shell, so a state of lower energy, perhaps with a gap, may have been missed."}], "caution": "Some of these results are doubtful; see the notes after them.", "measured": [{"quantity": "volume", "value": 17.85, "conditions": "at an unlisted temperature", "source": "Riedel et al., Journal of Solid State Chemistry, 1981; COD 9012149"}, {"quantity": "a", "value": 9.998, "conditions": "at an unlisted temperature", "source": "Riedel et al., Journal of Solid State Chemistry, 1981; COD 9012149"}], "calculated": {"the local density approximation": [{"method": "LDA", "program": "our DFT code", "values": {"volume": 15.36, "a": 9.509}, "minus_measured": {"volume": -2.49, "a": -0.489}, "volume_above_measured_percent": -14.0, "magnetic_order": "ferrimagnetic", "vCPU_hours": 1.1, "longest_run": "Our DFT code, LDA relaxation (14 atoms, 6×6×6 k-mesh, spin-polarised, 8 steps): 70 s on 16 vCPUs (AMD EPYC)"}], "GGAs": [{"method": "AM05", "program": "VASP 6.6.1", "values": {"volume": 16.32, "a": 9.705}, "minus_measured": {"volume": -1.53, "a": -0.293}, "volume_above_measured_percent": -8.5, "magnetic_order": "ferrimagnetic"}, {"method": "BLYP", "program": "our DFT code", "values": {"volume": 18.42, "a": 10.105}, "minus_measured": {"volume": 0.57, "a": 0.107}, "volume_above_measured_percent": 3.2, "magnetic_order": "ferrimagnetic", "vCPU_hours": 0.59, "longest_run": "Our DFT code, BLYP single point (14 atoms, 4×4×4 k-mesh, spin-polarised, light settings): 41 s on 4 vCPUs (AMD EPYC)"}, {"method": "PBE", "program": "our DFT code", "values": {"volume": 17.31, "a": 9.897}, "minus_measured": {"volume": -0.54, "a": -0.101}, "volume_above_measured_percent": -3.0, "magnetic_order": "ferrimagnetic", "vCPU_hours": 0.58, "longest_run": "Our DFT code, PBE single point (14 atoms, 4×4×4 k-mesh, spin-polarised, light settings): 36 s on 4 vCPUs (AMD EPYC)"}, {"method": "PBEsol", "program": "our DFT code", "values": {"volume": 16.27, "a": 9.695}, "minus_measured": {"volume": -1.58, "a": -0.303}, "volume_above_measured_percent": -8.8, "magnetic_order": "ferrimagnetic", "vCPU_hours": 0.74, "longest_run": "Our DFT code, PBEsol single point (14 atoms, 6×6×6 k-mesh, spin-polarised, light settings): 20 s on 4 vCPUs (AMD EPYC)"}, {"method": "revPBE", "program": "our DFT code", "values": {"volume": 17.85, "a": 9.998}, "minus_measured": {"volume": 0.0, "a": 0.0}, "volume_above_measured_percent": 0.0, "magnetic_order": "ferrimagnetic", "vCPU_hours": 0.69, "longest_run": "Our DFT code, revPBE single point with band energies (14 atoms, 7×7×7 k-mesh, bands at 45 k-points, spin-polarised): 39 s on 16 vCPUs (Intel Xeon)"}, {"method": "RPBE", "program": "our DFT code", "values": {"volume": 18.05, "a": 10.035}, "minus_measured": {"volume": 0.2, "a": 0.037}, "volume_above_measured_percent": 1.1, "magnetic_order": "ferrimagnetic", "vCPU_hours": 0.57, "longest_run": "Our DFT code, RPBE single point (14 atoms, 4×4×4 k-mesh, spin-polarised, light settings): 36 s on 4 vCPUs (AMD EPYC)"}], "GGAs with dispersion forces": [{"method": "BEEF-vdW", "program": "VASP 6.6.1", "values": {"volume": 17.86, "a": 10.001}, "minus_measured": {"volume": 0.01, "a": 0.003}, "volume_above_measured_percent": 0.1, "magnetic_order": "ferrimagnetic"}, {"method": "optB86b-vdW", "program": "VASP 6.6.1", "values": {"volume": 16.94, "a": 9.826}, "minus_measured": {"volume": -0.91, "a": -0.172}, "volume_above_measured_percent": -5.1, "magnetic_order": "ferrimagnetic"}, {"method": "optB88-vdW", "program": "VASP 6.6.1", "values": {"volume": 17.3, "a": 9.896}, "minus_measured": {"volume": -0.55, "a": -0.102}, "volume_above_measured_percent": -3.0, "magnetic_order": "ferrimagnetic"}, {"method": "PBE+D3", "program": "our DFT code", "caution": "Some of these results are doubtful; see the notes after them.", "values": {"volume": 17.32, "a": 9.899}, "minus_measured": {"volume": -0.53, "a": -0.099}, "volume_above_measured_percent": -3.0, "magnetic_order": "ferrimagnetic", "vCPU_hours": 0.99, "longest_run": "Our DFT code, PBE+D3 relaxation (14 atoms, 196 k-points, spin-polarised, 8 steps): 88 s on 16 vCPUs (Intel Xeon)"}, {"method": "rev-vdW-DF2", "program": "VASP 6.6.1", "values": {"volume": 16.95, "a": 9.827}, "minus_measured": {"volume": -0.9, "a": -0.171}, "volume_above_measured_percent": -5.0, "magnetic_order": "ferrimagnetic"}, {"method": "revPBE+D3", "program": "our DFT code", "caution": "Some of these results are doubtful; see the notes after them.", "values": {"volume": 17.29, "a": 9.894}, "minus_measured": {"volume": -0.56, "a": -0.104}, "volume_above_measured_percent": -3.1, "magnetic_order": "ferrimagnetic", "vCPU_hours": 1.1, "longest_run": "Our DFT code, revPBE+D3 relaxation (14 atoms, 196 k-points, spin-polarised, 8 steps): 66 s on 16 vCPUs (AMD EPYC)"}, {"method": "rVV10", "program": "VASP 6.6.1", "values": {"volume": 17.58, "a": 9.948}, "minus_measured": {"volume": -0.27, "a": -0.05}, "volume_above_measured_percent": -1.5, "magnetic_order": "ferrimagnetic"}, {"method": "vdW-DF-cx", "program": "VASP 6.6.1", "values": {"volume": 16.66, "a": 9.77}, "minus_measured": {"volume": -1.19, "a": -0.228}, "volume_above_measured_percent": -6.7, "magnetic_order": "ferrimagnetic"}, {"method": "vdW-DF2", "program": "VASP 6.6.1", "values": {"volume": 18.86, "a": 10.184}, "minus_measured": {"volume": 1.01, "a": 0.186}, "volume_above_measured_percent": 5.7, "magnetic_order": "ferrimagnetic"}, {"method": "vdW-DF3-opt2", "program": "VASP 6.6.1", "values": {"volume": 16.82, "a": 9.802}, "minus_measured": {"volume": -1.03, "a": -0.196}, "volume_above_measured_percent": -5.8, "magnetic_order": "ferrimagnetic"}], "meta-GGAs": [{"method": "LAK", "program": "VASP 6.6.1", "values": {"volume": 18.64, "a": 10.144}, "minus_measured": {"volume": 0.79, "a": 0.146}, "volume_above_measured_percent": 4.4, "magnetic_order": "antiferromagnetic"}, {"method": "MS2", "program": "VASP 6.6.1", "values": {"volume": 17.75, "a": 9.98}, "minus_measured": {"volume": -0.1, "a": -0.018}, "volume_above_measured_percent": -0.5, "magnetic_order": "antiferromagnetic"}, {"method": "OFR2", "program": "VASP 6.6.1", "values": {"volume": 17.0, "a": 9.837}, "minus_measured": {"volume": -0.85, "a": -0.161}, "volume_above_measured_percent": -4.8, "magnetic_order": "ferrimagnetic"}, {"method": "revTPSS", "program": "VASP 6.6.1", "values": {"volume": 17.22, "a": 9.879}, "minus_measured": {"volume": -0.63, "a": -0.119}, "volume_above_measured_percent": -3.5, "magnetic_order": "ferrimagnetic"}], "functionals with a Hubbard U": [{"method": "PBE+U", "program": "our DFT code", "values": {"volume": 18.81}, "minus_measured": {"volume": 0.96}, "volume_above_measured_percent": 5.4, "magnetic_order": "ferromagnetic, undecided", "vCPU_hours": 1.1, "longest_run": "Our DFT code, PBE+U search for the lowest filling of the orbitals (14 atoms, 16 k-points, spin-polarised, light settings): 84 s on 4 vCPUs (AMD EPYC)"}], "hybrid functionals": [{"method": "B3LYP", "program": "our DFT code", "values": {"volume": 18.78, "a": 10.17}, "minus_measured": {"volume": 0.93, "a": 0.172}, "volume_above_measured_percent": 5.3, "magnetic_order": "ferrimagnetic", "vCPU_hours": 23, "longest_run": "Our DFT code, B3LYP relaxation (14 atoms, 4×4×4 k-mesh, spin-polarised, 5 steps): 15 min on 16 vCPUs (AMD EPYC)"}, {"method": "HSE06", "program": "our DFT code", "values": {"volume": 18.09, "a": 10.043}, "minus_measured": {"volume": 0.24, "a": 0.045}, "volume_above_measured_percent": 1.4, "magnetic_order": "ferrimagnetic", "vCPU_hours": 25, "longest_run": "Our DFT code, HSE06 relaxation (14 atoms, 4×4×4 k-mesh, spin-polarised, 5 steps): 18 min on 16 vCPUs (Intel Xeon)"}, {"method": "HSE06+D3", "program": "our DFT code", "caution": "Some of these results are doubtful; see the notes after them.", "values": {"volume": 17.68, "a": 9.966}, "minus_measured": {"volume": -0.17, "a": -0.032}, "volume_above_measured_percent": -1.0, "magnetic_order": "ferrimagnetic", "vCPU_hours": 25, "longest_run": "Our DFT code, HSE06+D3 relaxation (14 atoms, 4×4×4 k-mesh, spin-polarised, 11 steps): 24 min on 16 vCPUs (AMD EPYC)"}, {"method": "HSEsol", "program": "our DFT code", "values": {"volume": 17.49, "a": 9.931}, "minus_measured": {"volume": -0.36, "a": -0.067}, "volume_above_measured_percent": -2.0, "magnetic_order": "ferrimagnetic", "vCPU_hours": 23, "longest_run": "Our DFT code, HSEsol single point (14 atoms, 4×4×4 k-mesh, spin-polarised): 17 min on 16 vCPUs (AMD EPYC)"}, {"method": "PBE0", "program": "our DFT code", "values": {"volume": 18.07, "a": 10.04}, "minus_measured": {"volume": 0.22, "a": 0.042}, "volume_above_measured_percent": 1.3, "magnetic_order": "ferrimagnetic", "vCPU_hours": 19, "longest_run": "Our DFT code, PBE0 relaxation (14 atoms, 4×4×4 k-mesh, spin-polarised, 5 steps): 12 min on 16 vCPUs (AMD EPYC)"}, {"method": "r²SCAN0", "program": "our DFT code", "values": {"volume": 18.16, "a": 10.057}, "minus_measured": {"volume": 0.31, "a": 0.059}, "volume_above_measured_percent": 1.8, "magnetic_order": "ferrimagnetic", "vCPU_hours": 18, "longest_run": "Our DFT code, r²SCAN0 relaxation (14 atoms, 4×4×4 k-mesh, spin-polarised, 5 steps): 13 min on 16 vCPUs (AMD EPYC)"}, {"method": "r²SCANh", "program": "our DFT code", "values": {"volume": 17.94, "a": 10.015}, "minus_measured": {"volume": 0.09, "a": 0.017}, "volume_above_measured_percent": 0.5, "magnetic_order": "ferrimagnetic", "vCPU_hours": 19, "longest_run": "Our DFT code, r²SCANh relaxation (14 atoms, 4×4×4 k-mesh, spin-polarised, 4 steps): 18 min on 16 vCPUs (Intel Xeon)"}]}, "without_a_value": [{"methods": ["SCAN in VASP"], "why": "Our set-up doesn't run it."}], "notes_on_the_results": {"notes_on_several_methods": [{"methods": ["PBE+D3", "revPBE+D3", "r²SCAN+D3", "HSE06+D3"], "note": "D3's coefficients change steeply with this crystal's size, which may have given it a false cell, energy, modulus or magnetic order."}]}}